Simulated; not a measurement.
{"formula": "EuO", "space_group": "Fm-3m", "property": "cell", "units": {"volume": "Å³ per atom", "a": "Å"}, "notes": ["The measured volume is a single paper's, mostly at room temperature, and other papers' can differ from it by 1 or 2%.", "A calculated cell leaves out zero-point and thermal expansion, unless its method names them.", "The starting structure is a measured one from the Crystallography Open Database, with 2 atoms in the primitive cell.", "Each ground state has the lowest of a few collinear magnetic orders, which needn't be the real crystal's.", "A method without structure_from relaxed the crystal itself. Its time sums all of its runs on this crystal, with any search of magnetic orders. A method with structure_from starts from that ground state, whose runs its time leaves out, and so does one with relaxed_again_from, which then relaxes the crystal by its own method. Runs on elements and free atoms, which many crystals share, are mostly left out too. Machines differ, so like runs' times can differ severalfold. K-points are counted before symmetry."], "notes_on_several_methods": [{"methods": ["MACE-MPA-0 (a learned potential that was trained on PBE), at its own relaxed structure and not DFT's", "PET-OMat (a learned potential that was trained on PBE), at its own relaxed structure and not DFT's", "PET-OMATPES (a learned potential that was trained on r²SCAN), at its own relaxed structure and not DFT's", "LDA", "AM05", "BLYP", "PBE", "PBEsol", "revPBE", "RPBE", "PBEsol, at 300 K with vibrations, on the crystal relaxed again in that", "BEEF-vdW", "optB86b-vdW", "optB88-vdW", "PBE+D3", "rev-vdW-DF2", "revPBE+D3", "rVV10", "vdW-DF-cx", "vdW-DF2", "vdW-DF3-opt2", "LAK", "r²SCAN", "r²SCAN+D3", "r²SCAN+D4", "r²SCAN+rVV10", "r²SCAN, at 300 K with vibrations"], "note": "The ground state's runs didn't search the filling of the open d or f shell, so a state of lower energy, perhaps with a gap, may have been missed."}, {"methods": ["r²SCAN", "r²SCAN+D3", "r²SCAN+D4", "r²SCAN+rVV10"], "note": "r²SCAN can make the volume of a compound of divalent Eu 5% too small. It also binds trivalent Eu too weakly, by about 0.6 eV for each Eu atom beyond its usual error, in our test against measurement."}], "measured": [{"quantity": "volume", "value": 17.01, "conditions": "at an unlisted temperature", "source": "Wyckoff, Crystal Structures, volume 1, 1963; COD 9008633"}, {"quantity": "a", "value": 5.144, "conditions": "at an unlisted temperature", "source": "Wyckoff, Crystal Structures, volume 1, 1963; COD 9008633"}], "calculated": {"learned potentials": [{"method": "MACE-MPA-0 (a learned potential that was trained on PBE), at its own relaxed structure and not DFT's", "program": "UPET 0.3.1; MACE 0.3.16; ASE 3.30", "calculation": "a look by learned potentials", "values": {"volume": 16.41}, "minus_measured": {"volume": -0.6}, "vCPU_hours": 0.21, "longest_run": "The learned potentials MACE-MPA-0, PET-MAD, PET-OMat and PET-OMATPES, relaxation in each (8 atoms): 48 s on 4 vCPUs (AMD EPYC)", "time_is_shared_with": ["PET-OMATPES", "PET-OMat"]}, {"method": "PET-OMat (a learned potential that was trained on PBE), at its own relaxed structure and not DFT's", "program": "UPET 0.3.1; MACE 0.3.16; ASE 3.30", "calculation": "a look by learned potentials", "values": {"volume": 16.4}, "minus_measured": {"volume": -0.61}, "vCPU_hours": 0.21, "longest_run": "The learned potentials MACE-MPA-0, PET-MAD, PET-OMat and PET-OMATPES, relaxation in each (8 atoms): 48 s on 4 vCPUs (AMD EPYC)", "time_is_shared_with": ["PET-OMATPES", "MACE-MPA-0"]}, {"method": "PET-OMATPES (a learned potential that was trained on r²SCAN), at its own relaxed structure and not DFT's", "program": "UPET 0.3.1; MACE 0.3.16; ASE 3.30", "calculation": "a look by learned potentials", "values": {"volume": 15.94}, "minus_measured": {"volume": -1.07}, "vCPU_hours": 0.21, "longest_run": "The learned potentials MACE-MPA-0, PET-MAD, PET-OMat and PET-OMATPES, relaxation in each (8 atoms): 48 s on 4 vCPUs (AMD EPYC)", "time_is_shared_with": ["PET-OMat", "MACE-MPA-0"]}], "the local density approximation": [{"method": "LDA", "program": "our DFT code", "values": {"volume": 14.74, "a": 4.904}, "minus_measured": {"volume": -2.27, "a": -0.24}, "volume_above_measured_percent": -13.4, "magnetic_order": "ferromagnetic, undecided", "vCPU_hours": 0.72, "longest_run": "Our DFT code, LDA relaxation (4 atoms, 4,096 k-points, spin-polarised, 4 steps): 85 s on 16 vCPUs (Intel Xeon)"}], "GGAs": [{"method": "AM05", "program": "VASP 6.6.1", "values": {"volume": 15.38, "a": 4.974}, "minus_measured": {"volume": -1.63, "a": -0.17}, "volume_above_measured_percent": -9.6, "magnetic_order": "ferromagnetic"}, {"method": "BLYP", "program": "our DFT code", "values": {"volume": 17.01, "a": 5.143}, "minus_measured": {"volume": 0.0, "a": -0.001}, "volume_above_measured_percent": 0.0, "magnetic_order": "ferromagnetic", "vCPU_hours": 1.7, "longest_run": "Our DFT code, BLYP relaxation (8 atoms, 2,000 k-points, spin-polarised, 5 steps): 2.8 min on 16 vCPUs (Intel Xeon)"}, {"method": "PBE", "program": "VASP 6.6.1", "values": {"volume": 16.17, "a": 5.057}, "minus_measured": {"volume": -0.84, "a": -0.087}, "volume_above_measured_percent": -5.0, "magnetic_order": "ferromagnetic"}, {"method": "PBE", "program": "our DFT code", "values": {"volume": 16.22, "a": 5.062}, "minus_measured": {"volume": -0.79, "a": -0.082}, "volume_above_measured_percent": -4.7, "magnetic_order": "ferromagnetic", "vCPU_hours": 0.75, "longest_run": "Our DFT code, PBE single point (8 atoms, 2,000 k-points, spin-polarised): 55 s on 16 vCPUs (Intel Xeon)"}, {"method": "PBEsol", "program": "our DFT code", "notes": ["PBEsol puts Eu's filled 4f levels too high, which narrows the gap of a compound of divalent Eu or closes it, and its volume can be 10% too small."], "values": {"volume": 15.31, "a": 4.967}, "minus_measured": {"volume": -1.7, "a": -0.177}, "volume_above_measured_percent": -10.0, "magnetic_order": "ferromagnetic", "vCPU_hours": 0.8, "longest_run": "Our DFT code, PBEsol relaxation (8 atoms, 324 k-points, spin-polarised, 6 steps): 5.1 min on 4 vCPUs (Intel Xeon)"}, {"method": "PBEsol", "program": "VASP 6.6.1", "values": {"volume": 15.26, "a": 4.961}, "minus_measured": {"volume": -1.75, "a": -0.183}, "volume_above_measured_percent": -10.3, "magnetic_order": "ferromagnetic"}, {"method": "revPBE", "program": "our DFT code", "values": {"volume": 16.72, "a": 5.115}, "minus_measured": {"volume": -0.29, "a": -0.029}, "volume_above_measured_percent": -1.7, "magnetic_order": "ferromagnetic", "vCPU_hours": 0.98, "longest_run": "Our DFT code, revPBE relaxation (8 atoms, 432 k-points, spin-polarised, 7 steps): 1.7 min on 16 vCPUs (Intel Xeon)"}, {"method": "RPBE", "program": "our DFT code", "values": {"volume": 16.92, "a": 5.134}, "minus_measured": {"volume": -0.09, "a": -0.01}, "volume_above_measured_percent": -0.6, "magnetic_order": "ferromagnetic", "vCPU_hours": 0.65, "longest_run": "Our DFT code, RPBE relaxation (4 atoms, 500 k-points, spin-polarised, 4 steps): 78 s on 4 vCPUs (Intel Xeon)"}, {"method": "PBEsol, at 300 K with vibrations, on the crystal relaxed again in that", "program": "Our DFT code; the learned potential PET-OMat", "relaxed_again_from": "r²SCAN", "calculation": "quasi-harmonic phonons", "magnetic_order_of_its_ground_state": "ferromagnetic", "notes": ["Learned potentials only chose its wavevectors and screened its stability."], "values": {"volume": 15.54}, "details": {"volume": "and 15.31 without them"}, "minus_measured": {"volume": -1.47}, "vCPU_hours": 2.0, "longest_run": "Our DFT code, PBEsol single point (8 atoms, 240 k-points, spin-polarised): 2.1 min on 4 vCPUs (Intel Xeon)"}], "GGAs with dispersion forces": [{"method": "BEEF-vdW", "program": "VASP 6.6.1", "values": {"volume": 16.9, "a": 5.132}, "minus_measured": {"volume": -0.11, "a": -0.012}, "volume_above_measured_percent": -0.7, "magnetic_order": "ferromagnetic"}, {"method": "optB86b-vdW", "program": "VASP 6.6.1", "values": {"volume": 15.73, "a": 5.011}, "minus_measured": {"volume": -1.28, "a": -0.133}, "volume_above_measured_percent": -7.6, "magnetic_order": "ferromagnetic"}, {"method": "optB88-vdW", "program": "VASP 6.6.1", "values": {"volume": 16.01, "a": 5.04}, "minus_measured": {"volume": -1.0, "a": -0.104}, "volume_above_measured_percent": -5.9, "magnetic_order": "ferromagnetic"}, {"method": "PBE+D3", "program": "our DFT code", "values": {"volume": 15.74, "a": 5.012}, "minus_measured": {"volume": -1.27, "a": -0.132}, "volume_above_measured_percent": -7.5, "magnetic_order": "ferromagnetic", "vCPU_hours": 1.1, "longest_run": "Our DFT code, PBE+D3 relaxation (8 atoms, 288 k-points, spin-polarised, 6 steps): 3.8 min on 4 vCPUs (Intel Xeon)"}, {"method": "rev-vdW-DF2", "program": "VASP 6.6.1", "values": {"volume": 15.78, "a": 5.016}, "minus_measured": {"volume": -1.23, "a": -0.128}, "volume_above_measured_percent": -7.3, "magnetic_order": "ferromagnetic"}, {"method": "revPBE+D3", "program": "our DFT code", "values": {"volume": 15.82, "a": 5.021}, "minus_measured": {"volume": -1.19, "a": -0.123}, "volume_above_measured_percent": -7.0, "magnetic_order": "ferromagnetic", "vCPU_hours": 0.59, "longest_run": "Our DFT code, revPBE+D3 relaxation (8 atoms, 432 k-points, spin-polarised, 6 steps): 40 s on 16 vCPUs (Intel Xeon)"}, {"method": "rVV10", "program": "VASP 6.6.1", "values": {"volume": 16.23, "a": 5.064}, "minus_measured": {"volume": -0.78, "a": -0.08}, "volume_above_measured_percent": -4.6, "magnetic_order": "ferromagnetic"}, {"method": "vdW-DF-cx", "program": "VASP 6.6.1", "values": {"volume": 15.48, "a": 4.985}, "minus_measured": {"volume": -1.53, "a": -0.159}, "volume_above_measured_percent": -9.0, "magnetic_order": "ferromagnetic"}, {"method": "vdW-DF2", "program": "VASP 6.6.1", "values": {"volume": 17.39, "a": 5.182}, "minus_measured": {"volume": 0.38, "a": 0.038}, "volume_above_measured_percent": 2.2, "magnetic_order": "ferromagnetic"}, {"method": "vdW-DF3-opt2", "program": "VASP 6.6.1", "values": {"volume": 15.68, "a": 5.006}, "minus_measured": {"volume": -1.33, "a": -0.138}, "volume_above_measured_percent": -7.9, "magnetic_order": "ferromagnetic"}], "meta-GGAs": [{"method": "LAK", "program": "VASP 6.6.1", "values": {"volume": 16.81, "a": 5.123}, "minus_measured": {"volume": -0.2, "a": -0.021}, "volume_above_measured_percent": -1.2, "magnetic_order": "ferromagnetic"}, {"method": "r²SCAN", "program": "our DFT code", "values": {"volume": 16.07, "a": 5.047}, "minus_measured": {"volume": -0.94, "a": -0.097}, "volume_above_measured_percent": -5.5, "magnetic_order": "ferromagnetic", "vCPU_hours": 1.5, "longest_run": "Our DFT code, r²SCAN relaxation (4 atoms, 576 k-points, spin-polarised, 5 steps): 2.6 min on 4 vCPUs (Intel Xeon)"}, {"method": "r²SCAN", "program": "VASP 6.6.1", "values": {"volume": 16.0, "a": 5.039}, "minus_measured": {"volume": -1.01, "a": -0.105}, "volume_above_measured_percent": -6.0, "magnetic_order": "ferromagnetic"}, {"method": "r²SCAN", "program": "ABINIT 10.8.3", "values": {"volume": 16.12, "a": 5.052}, "minus_measured": {"volume": -0.89, "a": -0.092}, "volume_above_measured_percent": -5.3, "magnetic_order": "ferromagnetic"}, {"method": "r²SCAN+D3", "program": "our DFT code", "values": {"volume": 15.87, "a": 5.026}, "minus_measured": {"volume": -1.14, "a": -0.118}, "volume_above_measured_percent": -6.7, "magnetic_order": "ferromagnetic", "vCPU_hours": 1.4, "longest_run": "Our DFT code, r²SCAN+D3 relaxation (4 atoms, 3,380 k-points, spin-polarised, 4 steps): 3.0 min on 16 vCPUs (Intel Xeon)"}, {"method": "r²SCAN+D4", "program": "our DFT code", "values": {"volume": 15.94, "a": 5.034}, "minus_measured": {"volume": -1.07, "a": -0.11}, "volume_above_measured_percent": -6.3, "magnetic_order": "ferromagnetic", "vCPU_hours": 0.96, "longest_run": "Our DFT code, r²SCAN+D4 relaxation (2 atoms, 14×14×14 k-mesh, spin-polarised, 4 steps): 65 s on 4 vCPUs (Intel Xeon)"}, {"method": "r²SCAN+rVV10", "program": "our DFT code", "values": {"volume": 15.82, "a": 5.021}, "minus_measured": {"volume": -1.19, "a": -0.123}, "volume_above_measured_percent": -7.0, "magnetic_order": "ferromagnetic", "vCPU_hours": 1.2, "longest_run": "Our DFT code, r²SCAN+rVV10 relaxation (4 atoms, 3,380 k-points, spin-polarised, 4 steps): 98 s on 16 vCPUs (Intel Xeon)"}, {"method": "r²SCAN, at 300 K with vibrations", "program": "Our DFT code; the learned potential PET-OMat", "structure_from": "r²SCAN", "calculation": "quasi-harmonic phonons", "magnetic_order_of_its_ground_state": "ferromagnetic", "notes": ["Learned potentials only chose its wavevectors and screened its stability."], "values": {"volume": 16.3}, "details": {"volume": "and 16.07 without them"}, "minus_measured": {"volume": -0.71}, "vCPU_hours": 5.2, "longest_run": "Our DFT code, r²SCAN single point (8 atoms, 243 k-points, spin-polarised): 3.6 min on 16 vCPUs (Intel Xeon)"}], "hybrid functionals": [{"method": "B3LYP", "program": "our DFT code", "values": {"volume": 17.36, "a": 5.179}, "minus_measured": {"volume": 0.35, "a": 0.035}, "volume_above_measured_percent": 2.1, "magnetic_order": "ferromagnetic", "vCPU_hours": 18, "longest_run": "Our DFT code, B3LYP relaxation (4 atoms, 864 k-points, spin-polarised, 5 steps): 31 min on 16 vCPUs (Intel Xeon)"}, {"method": "HSE06", "program": "our DFT code", "values": {"volume": 16.8, "a": 5.123}, "minus_measured": {"volume": -0.21, "a": -0.021}, "volume_above_measured_percent": -1.2, "magnetic_order": "ferromagnetic", "vCPU_hours": 15, "longest_run": "Our DFT code, HSE06 relaxation (4 atoms, 864 k-points, spin-polarised, 5 steps): 29 min on 16 vCPUs (Intel Xeon)"}, {"method": "HSE06+D3", "program": "our DFT code", "values": {"volume": 16.1, "a": 5.05}, "minus_measured": {"volume": -0.91, "a": -0.094}, "volume_above_measured_percent": -5.4, "magnetic_order": "ferromagnetic, undecided", "vCPU_hours": 9.0, "longest_run": "Our DFT code, HSE06+D3 relaxation (2 atoms, 12×12×12 k-mesh, spin-polarised, 4 steps): 10 min on 16 vCPUs (Intel Xeon)"}, {"method": "HSEsol", "program": "our DFT code", "values": {"volume": 16.16, "a": 5.056}, "minus_measured": {"volume": -0.85, "a": -0.088}, "volume_above_measured_percent": -5.0, "magnetic_order": "ferromagnetic, undecided", "vCPU_hours": 15, "longest_run": "Our DFT code, HSEsol relaxation (4 atoms, 864 k-points, spin-polarised, 5 steps): 26 min on 16 vCPUs (Intel Xeon)"}, {"method": "PBE0", "program": "our DFT code", "values": {"volume": 16.82, "a": 5.124}, "minus_measured": {"volume": -0.19, "a": -0.02}, "volume_above_measured_percent": -1.1, "magnetic_order": "ferromagnetic", "vCPU_hours": 16, "longest_run": "Our DFT code, PBE0 relaxation (2 atoms, 12×12×12 k-mesh, spin-polarised, 5 steps): 15 min on 16 vCPUs (Intel Xeon)"}, {"method": "r²SCAN0", "program": "our DFT code", "values": {"volume": 16.73, "a": 5.115}, "minus_measured": {"volume": -0.28, "a": -0.029}, "volume_above_measured_percent": -1.7, "magnetic_order": "ferromagnetic", "vCPU_hours": 12, "longest_run": "Our DFT code, r²SCAN0 relaxation (4 atoms, 864 k-points, spin-polarised, 5 steps): 10 min on 16 vCPUs (Intel Xeon)"}, {"method": "r²SCANh", "program": "our DFT code", "values": {"volume": 16.39, "a": 5.08}, "minus_measured": {"volume": -0.62, "a": -0.064}, "volume_above_measured_percent": -3.7, "magnetic_order": "ferromagnetic", "vCPU_hours": 7.6, "longest_run": "Our DFT code, r²SCANh relaxation (4 atoms, 864 k-points, spin-polarised, 5 steps): 9.0 min on 16 vCPUs (Intel Xeon)"}]}, "without_a_value": [{"methods": ["SCAN in VASP"], "why": "Our set-up doesn't run it."}, {"methods": ["revTPSS in VASP"], "why": "Our set-up doesn't run it."}, {"methods": ["MS2 in VASP"], "why": "Our set-up doesn't run it."}, {"methods": ["r²SCAN-L in VASP"], "why": "Our set-up doesn't run it."}, {"methods": ["OFR2 in VASP"], "why": "Our set-up doesn't run it."}, {"methods": ["AFQMC on the volume, on r²SCAN in our DFT code"], "why": "Our set-up doesn't run it: AFQMC isn't set up for Eu, for want of an atomic dataset with which its Hartree–Fock and RPA parts are known to be sound."}]}